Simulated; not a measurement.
{"formula": "GaP", "space_group": "F-43m", "property": "sound and Debye temperature", "units": {"Debye temperature": "K"}, "notes": ["The starting structure is a measured one from the Crystallography Open Database, with 2 atoms in the primitive cell.", "A method without structure_from relaxed the crystal itself. Its time sums all of its runs on this crystal, with any search of magnetic orders. A method with structure_from starts from that ground state, whose runs its time leaves out, and so does one with relaxed_again_from, which then relaxes the crystal by its own method. Runs on elements and free atoms, which many crystals share, are mostly left out too. Machines differ, so like runs' times can differ severalfold. K-points are counted before symmetry."], "measured": [{"quantity": "Debye temperature", "value": 444, "conditions": "from the low-temperature elastic constants, on a single crystal", "source": "Boyle and Sladek, Physical Review B, 1975"}], "calculated": {"the local density approximation": [{"method": "LDA, from the elastic constants", "program": "our DFT code", "structure_from": "LDA", "calculation": "Christoffel's equation for sound", "values": {"Debye temperature": 441}, "minus_measured": {"Debye temperature": -3}, "vCPU_hours": 0.0067, "longest_run": "Our DFT code, LDA relaxation in a fixed cell for the elastic constants (2 atoms, 432 k-points, 3 steps): 3 s on 4 vCPUs (Intel Xeon)"}], "GGAs": [{"method": "AM05, from the elastic constants", "program": "VASP 6.6.1", "structure_from": "AM05", "calculation": "Christoffel's equation for sound", "values": {"Debye temperature": 434}, "minus_measured": {"Debye temperature": -10}}, {"method": "BLYP, from the elastic constants", "program": "our DFT code", "structure_from": "BLYP", "calculation": "Christoffel's equation for sound", "values": {"Debye temperature": 420}, "minus_measured": {"Debye temperature": -24}, "vCPU_hours": 0.0089, "longest_run": "Our DFT code, BLYP relaxation in a fixed cell for the elastic constants (2 atoms, 432 k-points, 3 steps): 4 s on 4 vCPUs (Intel Xeon)"}, {"method": "PBE, from the elastic constants", "program": "our DFT code", "structure_from": "PBE", "calculation": "Christoffel's equation for sound", "values": {"Debye temperature": 426}, "minus_measured": {"Debye temperature": -18}, "vCPU_hours": 0.016, "longest_run": "Our DFT code, PBE relaxation in a fixed cell for the elastic constants (2 atoms, 432 k-points, 3 steps): 7 s on 4 vCPUs (Intel Xeon)"}, {"method": "PBEsol, from the elastic constants", "program": "our DFT code", "structure_from": "PBEsol", "calculation": "Christoffel's equation for sound", "values": {"Debye temperature": 431}, "minus_measured": {"Debye temperature": -13}, "vCPU_hours": 0.0089, "longest_run": "Our DFT code, PBEsol relaxation in a fixed cell for the elastic constants (2 atoms, 432 k-points, 3 steps): 4 s on 4 vCPUs (Intel Xeon)"}, {"method": "revPBE, from the elastic constants", "program": "our DFT code", "structure_from": "revPBE", "calculation": "Christoffel's equation for sound", "values": {"Debye temperature": 422}, "minus_measured": {"Debye temperature": -22}, "vCPU_hours": 0.0089, "longest_run": "Our DFT code, revPBE relaxation in a fixed cell for the elastic constants (2 atoms, 432 k-points, 3 steps): 4 s on 4 vCPUs (Intel Xeon)"}, {"method": "RPBE, from the elastic constants", "program": "our DFT code", "structure_from": "RPBE", "calculation": "Christoffel's equation for sound", "values": {"Debye temperature": 421}, "minus_measured": {"Debye temperature": -23}, "vCPU_hours": 0.0078, "longest_run": "Our DFT code, RPBE relaxation in a fixed cell for the elastic constants (2 atoms, 432 k-points, 3 steps): 4 s on 4 vCPUs (Intel Xeon)"}], "GGAs with dispersion forces": [{"method": "BEEF-vdW, from the elastic constants", "program": "VASP 6.6.1", "structure_from": "BEEF-vdW", "calculation": "Christoffel's equation for sound", "values": {"Debye temperature": 424}, "minus_measured": {"Debye temperature": -20}}, {"method": "optB86b-vdW, from the elastic constants", "program": "VASP 6.6.1", "structure_from": "optB86b-vdW", "calculation": "Christoffel's equation for sound", "values": {"Debye temperature": 425}, "minus_measured": {"Debye temperature": -19}}, {"method": "optB88-vdW, from the elastic constants", "program": "VASP 6.6.1", "structure_from": "optB88-vdW", "calculation": "Christoffel's equation for sound", "values": {"Debye temperature": 423}, "minus_measured": {"Debye temperature": -21}}, {"method": "PBE+D3, from the elastic constants", "program": "our DFT code", "structure_from": "PBE+D3", "calculation": "Christoffel's equation for sound", "values": {"Debye temperature": 430}, "minus_measured": {"Debye temperature": -14}, "vCPU_hours": 0.019, "longest_run": "Our DFT code, PBE+D3 relaxation in a fixed cell for the elastic constants (2 atoms, 432 k-points, 3 steps): 9 s on 4 vCPUs (Intel Xeon)"}, {"method": "rev-vdW-DF2, from the elastic constants", "program": "VASP 6.6.1", "structure_from": "rev-vdW-DF2", "calculation": "Christoffel's equation for sound", "values": {"Debye temperature": 424}, "minus_measured": {"Debye temperature": -20}}, {"method": "revPBE+D3, from the elastic constants", "program": "our DFT code", "structure_from": "revPBE+D3", "calculation": "Christoffel's equation for sound", "values": {"Debye temperature": 431}, "minus_measured": {"Debye temperature": -13}, "vCPU_hours": 0.0089, "longest_run": "Our DFT code, revPBE+D3 relaxation in a fixed cell for the elastic constants (2 atoms, 432 k-points, 3 steps): 4 s on 4 vCPUs (Intel Xeon)"}, {"method": "rVV10, from the elastic constants", "program": "VASP 6.6.1", "structure_from": "rVV10", "calculation": "Christoffel's equation for sound", "values": {"Debye temperature": 421}, "minus_measured": {"Debye temperature": -23}}, {"method": "vdW-DF-cx, from the elastic constants", "program": "VASP 6.6.1", "structure_from": "vdW-DF-cx", "calculation": "Christoffel's equation for sound", "values": {"Debye temperature": 426}, "minus_measured": {"Debye temperature": -18}}, {"method": "vdW-DF2, from the elastic constants", "program": "VASP 6.6.1", "structure_from": "vdW-DF2", "calculation": "Christoffel's equation for sound", "values": {"Debye temperature": 407}, "minus_measured": {"Debye temperature": -37}}, {"method": "vdW-DF3-opt2, from the elastic constants", "program": "VASP 6.6.1", "structure_from": "vdW-DF3-opt2", "calculation": "Christoffel's equation for sound", "values": {"Debye temperature": 425}, "minus_measured": {"Debye temperature": -19}}], "meta-GGAs": [{"method": "LAK, from the elastic constants", "program": "VASP 6.6.1", "structure_from": "LAK", "calculation": "Christoffel's equation for sound", "values": {"Debye temperature": 445}, "minus_measured": {"Debye temperature": 1}}, {"method": "MS2, from the elastic constants", "program": "VASP 6.6.1", "structure_from": "MS2", "calculation": "Christoffel's equation for sound", "values": {"Debye temperature": 446}, "minus_measured": {"Debye temperature": 2}}, {"method": "OFR2, from the elastic constants", "program": "VASP 6.6.1", "structure_from": "OFR2", "calculation": "Christoffel's equation for sound", "values": {"Debye temperature": 436}, "minus_measured": {"Debye temperature": -8}}, {"method": "revTPSS, from the elastic constants", "program": "VASP 6.6.1", "structure_from": "revTPSS", "calculation": "Christoffel's equation for sound", "values": {"Debye temperature": 424}, "minus_measured": {"Debye temperature": -20}}, {"method": "r²SCAN+D3, from the elastic constants", "program": "our DFT code", "structure_from": "r²SCAN+D3", "calculation": "Christoffel's equation for sound", "values": {"Debye temperature": 452}, "minus_measured": {"Debye temperature": 8}, "vCPU_hours": 0.016, "longest_run": "Our DFT code, r²SCAN+D3 relaxation in a fixed cell for the elastic constants (2 atoms, 432 k-points, 3 steps): 7 s on 4 vCPUs (Intel Xeon)"}, {"method": "r²SCAN+D4, from the elastic constants", "program": "our DFT code", "structure_from": "r²SCAN+D4", "calculation": "Christoffel's equation for sound", "values": {"Debye temperature": 452}, "minus_measured": {"Debye temperature": 8}, "vCPU_hours": 0.019, "longest_run": "Our DFT code, r²SCAN+D4 relaxation in a fixed cell for the elastic constants (2 atoms, 432 k-points, 3 steps): 7 s on 4 vCPUs (Intel Xeon)"}, {"method": "r²SCAN+rVV10, from the elastic constants", "program": "our DFT code", "structure_from": "r²SCAN+rVV10", "calculation": "Christoffel's equation for sound", "values": {"Debye temperature": 449}, "minus_measured": {"Debye temperature": 5}, "vCPU_hours": 0.022, "longest_run": "Our DFT code, r²SCAN+rVV10 relaxation in a fixed cell for the elastic constants (2 atoms, 432 k-points, 3 steps): 10 s on 4 vCPUs (Intel Xeon)"}, {"method": "r²SCAN, from the elastic constants", "program": "our DFT code", "structure_from": "r²SCAN", "calculation": "Christoffel's equation for sound", "values": {"Debye temperature": 450}, "minus_measured": {"Debye temperature": 6}, "vCPU_hours": 0.016, "longest_run": "Our DFT code, r²SCAN relaxation in a fixed cell for the elastic constants (2 atoms, 432 k-points, 3 steps): 7 s on 4 vCPUs (Intel Xeon)"}, {"method": "r²SCAN, from the elastic constants", "program": "VASP 6.6.1", "structure_from": "r²SCAN", "calculation": "Christoffel's equation for sound", "values": {"Debye temperature": 450}, "minus_measured": {"Debye temperature": 6}}, {"method": "SCAN, from the elastic constants", "program": "VASP 6.6.1", "structure_from": "SCAN", "calculation": "Christoffel's equation for sound", "values": {"Debye temperature": 443}, "minus_measured": {"Debye temperature": -1}}], "hybrid functionals": [{"method": "B3LYP, from the polycrystal's moduli", "program": "our DFT code", "structure_from": "B3LYP", "calculation": "small strains in a hybrid", "notes": ["Our DFT code strained the relaxed crystal in B3LYP. Its stresses are corrected for a coarse k-mesh by runs of r²SCAN."], "values": {"Debye temperature": 450}, "minus_measured": {"Debye temperature": 6}, "vCPU_hours": 0.12, "longest_run": "Our DFT code, r²SCAN relaxation in a fixed cell for the elastic constants (2 atoms, 432 k-points, 3 steps): 13 s on 4 vCPUs (AMD EPYC)"}, {"method": "HSE06+D3, from the polycrystal's moduli", "program": "our DFT code", "structure_from": "HSE06+D3", "calculation": "small strains in HSE06", "notes": ["Our DFT code strained the relaxed crystal in HSE06+D3. Its stresses are corrected for a coarse k-mesh by runs of r²SCAN+rVV10."], "values": {"Debye temperature": 457}, "minus_measured": {"Debye temperature": 13}, "vCPU_hours": 0.12, "longest_run": "Our DFT code, HSE06+D3 relaxation in a fixed cell for the elastic constants (2 atoms, 5×5×5 k-mesh, 1 step): 16 s on 16 vCPUs (Intel Xeon)"}, {"method": "HSE06, from the polycrystal's moduli", "program": "our DFT code", "structure_from": "HSE06", "calculation": "small strains in HSE06", "notes": ["Our DFT code strained the relaxed crystal in HSE06. Its stresses are corrected for a coarse k-mesh by runs of r²SCAN."], "values": {"Debye temperature": 452}, "minus_measured": {"Debye temperature": 8}, "vCPU_hours": 0.19, "longest_run": "Our DFT code, HSE06 relaxation in a fixed cell for the elastic constants (2 atoms, 5×5×5 k-mesh, 2 steps): 31 s on 16 vCPUs (Intel Xeon)"}, {"method": "HSEsol, from the polycrystal's moduli", "program": "our DFT code", "structure_from": "HSEsol", "calculation": "small strains in a hybrid", "notes": ["Our DFT code strained the relaxed crystal in HSEsol. Its stresses are corrected for a coarse k-mesh by runs of r²SCAN."], "values": {"Debye temperature": 455}, "minus_measured": {"Debye temperature": 11}, "vCPU_hours": 0.12, "longest_run": "Our DFT code, r²SCAN relaxation in a fixed cell for the elastic constants (2 atoms, 432 k-points, 3 steps): 12 s on 4 vCPUs (AMD EPYC)"}, {"method": "PBE0, from the polycrystal's moduli", "program": "our DFT code", "structure_from": "PBE0", "calculation": "small strains in a hybrid", "notes": ["Our DFT code strained the relaxed crystal in PBE0. Its stresses are corrected for a coarse k-mesh by runs of r²SCAN."], "values": {"Debye temperature": 454}, "minus_measured": {"Debye temperature": 10}, "vCPU_hours": 0.11, "longest_run": "Our DFT code, r²SCAN relaxation in a fixed cell for the elastic constants (2 atoms, 432 k-points, 3 steps): 14 s on 4 vCPUs (AMD EPYC)"}, {"method": "r²SCAN0, from the polycrystal's moduli", "program": "our DFT code", "structure_from": "r²SCAN0", "calculation": "small strains in a hybrid", "notes": ["Our DFT code strained the relaxed crystal in r²SCAN0. Its stresses are corrected for a coarse k-mesh by runs of r²SCAN."], "values": {"Debye temperature": 466}, "minus_measured": {"Debye temperature": 22}, "vCPU_hours": 0.18, "longest_run": "Our DFT code, r²SCAN0 relaxation in a fixed cell for the elastic constants (2 atoms, 5×5×5 k-mesh, 2 steps): 23 s on 16 vCPUs (AMD EPYC)"}, {"method": "r²SCANh, from the polycrystal's moduli", "program": "our DFT code", "structure_from": "r²SCANh", "calculation": "small strains in a hybrid", "notes": ["Our DFT code strained the relaxed crystal in r²SCANh. Its stresses are corrected for a coarse k-mesh by runs of r²SCAN."], "values": {"Debye temperature": 459}, "minus_measured": {"Debye temperature": 15}, "vCPU_hours": 0.12, "longest_run": "Our DFT code, r²SCAN relaxation in a fixed cell for the elastic constants (2 atoms, 432 k-points, 3 steps): 12 s on 4 vCPUs (AMD EPYC)"}]}}